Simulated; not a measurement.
{"formula": "Tl4Ta2S11", "space_group": "P-1", "property": "cell", "units": {"volume": "Å³ per atom", "a": "Å", "b": "Å", "c": "Å", "α": "degrees", "β": "degrees", "γ": "degrees"}, "notes": ["The measured volume is a single paper's, mostly at room temperature, and other papers' can differ from it by 1 or 2%.", "A calculated cell leaves out zero-point and thermal expansion, unless its method names them.", "The starting structure is a measured one from the Crystallography Open Database, with 34 atoms in the primitive cell.", "The measured cell has been carried to the calculated one's setting, which needn't be its paper's.", "A method without structure_from relaxed the crystal itself. Its time sums all of its runs on this crystal, with any search of magnetic orders. A method with structure_from starts from that ground state, whose runs its time leaves out, and so does one with relaxed_again_from, which then relaxes the crystal by its own method. Runs on elements and free atoms, which many crystals share, are mostly left out too. Machines differ, so like runs' times can differ severalfold. K-points are counted before symmetry."], "caution": "Some of these results are doubtful; see the notes after them.", "measured": [{"quantity": "volume", "value": 25.74, "conditions": "at an unlisted temperature", "source": "Teske and Bensch, Zeitschrift für anorganische und allgemeine Chemie 627, 385, 2001; COD 1535383"}, {"quantity": "a", "value": 7.837, "conditions": "at an unlisted temperature", "source": "Teske and Bensch, Zeitschrift für anorganische und allgemeine Chemie 627, 385, 2001; COD 1535383"}, {"quantity": "b", "value": 8.902, "conditions": "at an unlisted temperature", "source": "Teske and Bensch, Zeitschrift für anorganische und allgemeine Chemie 627, 385, 2001; COD 1535383"}, {"quantity": "c", "value": 13.176, "conditions": "at an unlisted temperature", "source": "Teske and Bensch, Zeitschrift für anorganische und allgemeine Chemie 627, 385, 2001; COD 1535383"}, {"quantity": "α", "value": 72.69, "conditions": "at an unlisted temperature", "source": "Teske and Bensch, Zeitschrift für anorganische und allgemeine Chemie 627, 385, 2001; COD 1535383"}, {"quantity": "β", "value": 88.74, "conditions": "at an unlisted temperature", "source": "Teske and Bensch, Zeitschrift für anorganische und allgemeine Chemie 627, 385, 2001; COD 1535383"}, {"quantity": "γ", "value": 85.67, "conditions": "at an unlisted temperature", "source": "Teske and Bensch, Zeitschrift für anorganische und allgemeine Chemie 627, 385, 2001; COD 1535383"}], "calculated": {"the local density approximation": [{"method": "LDA", "program": "our DFT code", "values": {"volume": 23.42, "a": 7.363, "b": 8.634, "c": 13.063, "α": 73.86, "β": 88.52, "γ": 86.67}, "minus_measured": {"volume": -2.32, "a": -0.474, "b": -0.268, "c": -0.113, "α": 1.17, "β": -0.22, "γ": 1.0}, "volume_above_measured_percent": -9.0, "vCPU_hours": 0.95, "longest_run": "Our DFT code, LDA single point with band energies (34 atoms, 18 k-points, bands at 74 k-points): 67 s on 16 vCPUs (AMD EPYC)"}], "GGAs": [{"method": "AM05", "program": "VASP 6.6.1", "values": {"volume": 27.02, "a": 8.064, "b": 9.065, "c": 13.226, "α": 72.58, "β": 89.31, "γ": 84.87}, "minus_measured": {"volume": 1.28, "a": 0.227, "b": 0.163, "c": 0.05, "α": -0.11, "β": 0.57, "γ": -0.8}, "volume_above_measured_percent": 5.0}, {"method": "BLYP", "program": "our DFT code", "caution": "Some of these results are doubtful; see the notes after them.", "values": {"volume": 32.82, "a": 8.624, "b": 9.755, "c": 14.02, "α": 72.17, "β": 89.02, "γ": 83.74}, "minus_measured": {"volume": 7.08, "a": 0.787, "b": 0.853, "c": 0.844, "α": -0.52, "β": 0.28, "γ": -1.93}, "volume_above_measured_percent": 27.5, "vCPU_hours": 1.1, "longest_run": "Our DFT code, BLYP relaxation (34 atoms, 18 k-points, 14 steps): 57 s on 16 vCPUs (AMD EPYC)"}, {"method": "PBE", "program": "VASP 6.6.1", "values": {"volume": 28.55, "a": 8.231, "b": 9.21, "c": 13.499, "α": 72.29, "β": 89.26, "γ": 84.86}, "minus_measured": {"volume": 2.81, "a": 0.394, "b": 0.308, "c": 0.323, "α": -0.4, "β": 0.52, "γ": -0.81}, "volume_above_measured_percent": 10.9}, {"method": "PBE", "program": "our DFT code", "values": {"volume": 28.55, "a": 8.233, "b": 9.207, "c": 13.502, "α": 72.26, "β": 89.24, "γ": 84.86}, "minus_measured": {"volume": 2.81, "a": 0.396, "b": 0.305, "c": 0.326, "α": -0.43, "β": 0.5, "γ": -0.81}, "volume_above_measured_percent": 10.9, "vCPU_hours": 0.87, "longest_run": "Our DFT code, PBE relaxation (34 atoms, 18 k-points, 12 steps): 57 s on 16 vCPUs (Intel Xeon)"}, {"method": "PBEsol", "program": "our DFT code", "values": {"volume": 25.06, "a": 7.673, "b": 8.829, "c": 13.176, "α": 73.12, "β": 88.88, "γ": 85.9}, "minus_measured": {"volume": -0.68, "a": -0.164, "b": -0.073, "c": 0.0, "α": 0.43, "β": 0.14, "γ": 0.23}, "volume_above_measured_percent": -2.6, "vCPU_hours": 0.86, "longest_run": "Our DFT code, PBEsol single point with band energies (34 atoms, 18 k-points, bands at 84 k-points): 51 s on 16 vCPUs (Intel Xeon)"}, {"method": "PBEsol", "program": "VASP 6.6.1", "values": {"volume": 25.07, "a": 7.678, "b": 8.835, "c": 13.168, "α": 73.09, "β": 88.91, "γ": 85.88}, "minus_measured": {"volume": -0.67, "a": -0.159, "b": -0.067, "c": -0.008, "α": 0.4, "β": 0.17, "γ": 0.21}, "volume_above_measured_percent": -2.6}, {"method": "revPBE", "program": "our DFT code", "caution": "Some of these results are doubtful; see the notes after them.", "values": {"volume": 34.09, "a": 8.911, "b": 9.855, "c": 13.828, "α": 73.78, "β": 87.97, "γ": 83.63}, "minus_measured": {"volume": 8.35, "a": 1.074, "b": 0.953, "c": 0.652, "α": 1.09, "β": -0.77, "γ": -2.04}, "volume_above_measured_percent": 32.4, "vCPU_hours": 0.85, "longest_run": "Our DFT code, revPBE relaxation (34 atoms, 18 k-points, 15 steps): 64 s on 16 vCPUs (AMD EPYC)"}, {"method": "RPBE", "program": "our DFT code", "caution": "Some of these results are doubtful; see the notes after them.", "values": {"volume": 34.9, "a": 8.943, "b": 9.889, "c": 14.015, "α": 74.27, "β": 87.67, "γ": 84.18}, "minus_measured": {"volume": 9.16, "a": 1.106, "b": 0.987, "c": 0.839, "α": 1.58, "β": -1.07, "γ": -1.49}, "volume_above_measured_percent": 35.6, "vCPU_hours": 1.1, "longest_run": "Our DFT code, RPBE relaxation (34 atoms, 18 k-points, 14 steps): 63 s on 16 vCPUs (Intel Xeon)"}], "GGAs with dispersion forces": [{"method": "BEEF-vdW", "program": "VASP 6.6.1", "values": {"volume": 29.35, "a": 8.399, "b": 9.209, "c": 13.654, "α": 71.58, "β": 88.87, "γ": 84.75}, "minus_measured": {"volume": 3.61, "a": 0.562, "b": 0.307, "c": 0.478, "α": -1.11, "β": 0.13, "γ": -0.92}, "volume_above_measured_percent": 14.0}, {"method": "optB86b-vdW", "program": "VASP 6.6.1", "values": {"volume": 25.57, "a": 7.757, "b": 8.852, "c": 13.279, "α": 72.94, "β": 88.66, "γ": 85.93}, "minus_measured": {"volume": -0.17, "a": -0.08, "b": -0.05, "c": 0.103, "α": 0.25, "β": -0.08, "γ": 0.26}, "volume_above_measured_percent": -0.6}, {"method": "optB88-vdW", "program": "VASP 6.6.1", "values": {"volume": 26.24, "a": 7.868, "b": 8.909, "c": 13.382, "α": 72.48, "β": 88.86, "γ": 85.95}, "minus_measured": {"volume": 0.5, "a": 0.031, "b": 0.007, "c": 0.206, "α": -0.21, "β": 0.12, "γ": 0.28}, "volume_above_measured_percent": 2.0}, {"method": "PBE+D3", "program": "our DFT code", "caution": "Some of these results are doubtful; see the notes after them.", "values": {"volume": 26.38, "a": 8.09, "b": 8.874, "c": 13.239, "α": 71.14, "β": 89.33, "γ": 85.73}, "minus_measured": {"volume": 0.64, "a": 0.253, "b": -0.028, "c": 0.063, "α": -1.55, "β": 0.59, "γ": 0.06}, "volume_above_measured_percent": 2.5, "vCPU_hours": 0.89, "longest_run": "Our DFT code, PBE+D3 relaxation (34 atoms, 18 k-points, 15 steps): 70 s on 16 vCPUs (Intel Xeon)", "notes_on_the_results": {"notes": ["D3's coefficients change steeply with this crystal's size, which may have given it a false cell, energy, modulus or magnetic order."]}}, {"method": "rev-vdW-DF2", "program": "VASP 6.6.1", "values": {"volume": 25.77, "a": 7.783, "b": 8.864, "c": 13.321, "α": 72.86, "β": 88.64, "γ": 85.97}, "minus_measured": {"volume": 0.03, "a": -0.054, "b": -0.038, "c": 0.145, "α": 0.17, "β": -0.1, "γ": 0.3}, "volume_above_measured_percent": 0.1}, {"method": "revPBE+D3", "program": "our DFT code", "caution": "Some of these results are doubtful; see the notes after them.", "values": {"volume": 27.81}, "minus_measured": {"volume": 2.07}, "volume_above_measured_percent": 8.0, "vCPU_hours": 0.91, "longest_run": "Our DFT code, revPBE+D3 relaxation (34 atoms, 18 k-points, 12 steps): 56 s on 16 vCPUs (Intel Xeon)", "notes_on_the_results": {"notes": ["D3's coefficients change steeply with this crystal's size, which may have given it a false cell, energy, modulus or magnetic order."]}}, {"method": "rVV10", "program": "VASP 6.6.1", "values": {"volume": 26.32, "a": 7.771, "b": 8.94, "c": 13.507, "α": 72.83, "β": 88.73, "γ": 86.41}, "minus_measured": {"volume": 0.58, "a": -0.066, "b": 0.038, "c": 0.331, "α": 0.14, "β": -0.01, "γ": 0.74}, "volume_above_measured_percent": 2.2}, {"method": "vdW-DF-cx", "program": "VASP 6.6.1", "values": {"volume": 25.01, "a": 7.673, "b": 8.806, "c": 13.177, "α": 73.22, "β": 88.6, "γ": 85.91}, "minus_measured": {"volume": -0.73, "a": -0.164, "b": -0.096, "c": 0.001, "α": 0.53, "β": -0.14, "γ": 0.24}, "volume_above_measured_percent": -2.8}, {"method": "vdW-DF2", "program": "VASP 6.6.1", "values": {"volume": 29.47, "a": 8.284, "b": 9.212, "c": 13.898, "α": 71.28, "β": 89.16, "γ": 85.9}, "minus_measured": {"volume": 3.73, "a": 0.447, "b": 0.31, "c": 0.722, "α": -1.41, "β": 0.42, "γ": 0.23}, "volume_above_measured_percent": 14.5}, {"method": "vdW-DF3-opt2", "program": "VASP 6.6.1", "values": {"volume": 25.4, "a": 7.708, "b": 8.829, "c": 13.294, "α": 73.12, "β": 88.51, "γ": 86.11}, "minus_measured": {"volume": -0.34, "a": -0.129, "b": -0.073, "c": 0.118, "α": 0.43, "β": -0.23, "γ": 0.44}, "volume_above_measured_percent": -1.3}], "meta-GGAs": [{"method": "LAK", "program": "VASP 6.6.1", "values": {"volume": 28.3, "a": 8.132, "b": 9.117, "c": 13.689, "α": 71.97, "β": 88.71, "γ": 85.55}, "minus_measured": {"volume": 2.56, "a": 0.295, "b": 0.215, "c": 0.513, "α": -0.72, "β": -0.03, "γ": -0.12}, "volume_above_measured_percent": 10.0}, {"method": "MS2", "program": "VASP 6.6.1", "values": {"volume": 26.44, "a": 7.93, "b": 9.018, "c": 13.226, "α": 72.6, "β": 89.24, "γ": 85.05}, "minus_measured": {"volume": 0.7, "a": 0.093, "b": 0.116, "c": 0.05, "α": -0.09, "β": 0.5, "γ": -0.62}, "volume_above_measured_percent": 2.7}, {"method": "OFR2", "program": "VASP 6.6.1", "values": {"volume": 25.56, "a": 7.803, "b": 8.876, "c": 13.186, "α": 72.65, "β": 89.04, "γ": 85.56}, "minus_measured": {"volume": -0.18, "a": -0.034, "b": -0.026, "c": 0.01, "α": -0.04, "β": 0.3, "γ": -0.11}, "volume_above_measured_percent": -0.7}, {"method": "revTPSS", "program": "VASP 6.6.1", "values": {"volume": 26.47, "a": 7.957, "b": 9.028, "c": 13.152, "α": 72.97, "β": 89, "γ": 84.97}, "minus_measured": {"volume": 0.73, "a": 0.12, "b": 0.126, "c": -0.024, "α": 0.28, "β": 0.26, "γ": -0.7}, "volume_above_measured_percent": 2.8}, {"method": "r²SCAN", "program": "our DFT code", "values": {"volume": 26.78, "a": 7.974, "b": 9.015, "c": 13.343, "α": 72.25, "β": 89.06, "γ": 85.27}, "minus_measured": {"volume": 1.04, "a": 0.137, "b": 0.113, "c": 0.167, "α": -0.44, "β": 0.32, "γ": -0.4}, "volume_above_measured_percent": 4.0, "vCPU_hours": 0.96, "longest_run": "Our DFT code, r²SCAN relaxation (34 atoms, 60 k-points, 2 steps): 45 s on 16 vCPUs (Intel Xeon)"}, {"method": "r²SCAN", "program": "VASP 6.6.1", "values": {"volume": 26.77, "a": 7.974, "b": 9.015, "c": 13.342, "α": 72.22, "β": 89.09, "γ": 85.26}, "minus_measured": {"volume": 1.03, "a": 0.137, "b": 0.113, "c": 0.166, "α": -0.47, "β": 0.35, "γ": -0.41}, "volume_above_measured_percent": 4.0}, {"method": "r²SCAN+D3", "program": "our DFT code", "values": {"volume": 25.6, "a": 7.742, "b": 8.89, "c": 13.269, "α": 72.9, "β": 88.83, "γ": 85.87}, "minus_measured": {"volume": -0.14, "a": -0.095, "b": -0.012, "c": 0.093, "α": 0.21, "β": 0.09, "γ": 0.2}, "volume_above_measured_percent": -0.5, "vCPU_hours": 1.1, "longest_run": "Our DFT code, r²SCAN+D3 relaxation (34 atoms, 18 k-points, 12 steps): 54 s on 16 vCPUs (AMD EPYC)"}, {"method": "r²SCAN+D4", "program": "our DFT code", "values": {"volume": 26.22, "a": 7.859, "b": 8.927, "c": 13.357, "α": 72.57, "β": 88.63, "γ": 85.68}, "minus_measured": {"volume": 0.48, "a": 0.022, "b": 0.025, "c": 0.181, "α": -0.12, "β": -0.11, "γ": 0.01}, "volume_above_measured_percent": 1.9, "vCPU_hours": 0.95, "longest_run": "Our DFT code, r²SCAN+D4 single point with band energies (34 atoms, 18 k-points, bands at 83 k-points): 53 s on 16 vCPUs (Intel Xeon)"}, {"method": "r²SCAN+rVV10", "program": "our DFT code", "values": {"volume": 25.45, "a": 7.716, "b": 8.872, "c": 13.251, "α": 73.02, "β": 88.76, "γ": 85.9}, "minus_measured": {"volume": -0.29, "a": -0.121, "b": -0.03, "c": 0.075, "α": 0.33, "β": 0.02, "γ": 0.23}, "volume_above_measured_percent": -1.1, "vCPU_hours": 1.0, "longest_run": "Our DFT code, r²SCAN+rVV10 single point with band energies (34 atoms, 18 k-points, bands at 83 k-points): 45 s on 16 vCPUs (Intel Xeon)"}], "hybrid functionals": [{"method": "B3LYP", "program": "our DFT code", "values": {"volume": 31.3, "a": 8.5, "b": 9.588, "c": 13.831, "α": 71.79, "β": 88.62, "γ": 83.82}, "minus_measured": {"volume": 5.56, "a": 0.663, "b": 0.686, "c": 0.655, "α": -0.9, "β": -0.12, "γ": -1.85}, "volume_above_measured_percent": 21.6, "vCPU_hours": 3.8, "longest_run": "Our DFT code, B3LYP relaxation (34 atoms, 8 k-points, 9 steps): 2.8 min on 32 vCPUs (AMD EPYC)"}, {"method": "HSE06", "program": "our DFT code", "values": {"volume": 28.23, "a": 8.235, "b": 9.2, "c": 13.377, "α": 72.09, "β": 88.92, "γ": 84.48}, "minus_measured": {"volume": 2.49, "a": 0.398, "b": 0.298, "c": 0.201, "α": -0.6, "β": 0.18, "γ": -1.19}, "volume_above_measured_percent": 9.7, "vCPU_hours": 2.8, "longest_run": "Our DFT code, HSE06 relaxation (34 atoms, 8 k-points, 8 steps): 88 s on 32 vCPUs (AMD EPYC)"}, {"method": "HSE06", "program": "VASP 6.6.1", "values": {"volume": 28.13, "a": 8.229, "b": 9.215, "c": 13.336, "α": 71.91, "β": 88.77, "γ": 84.14}, "minus_measured": {"volume": 2.39, "a": 0.392, "b": 0.313, "c": 0.16, "α": -0.78, "β": 0.03, "γ": -1.53}, "volume_above_measured_percent": 9.3}, {"method": "HSE06+D3", "program": "our DFT code", "values": {"volume": 24.49, "a": 7.544, "b": 8.761, "c": 13.163, "α": 73.62, "β": 88.31, "γ": 86.22}, "minus_measured": {"volume": -1.25, "a": -0.293, "b": -0.141, "c": -0.013, "α": 0.93, "β": -0.43, "γ": 0.55}, "volume_above_measured_percent": -4.8, "vCPU_hours": 2.2, "longest_run": "Our DFT code, HSE06+D3 relaxation (34 atoms, 8 k-points, 8 steps): 79 s on 32 vCPUs (AMD EPYC)"}, {"method": "HSEsol", "program": "our DFT code", "values": {"volume": 25.69, "a": 7.853, "b": 8.918, "c": 13.121, "α": 72.57, "β": 89.03, "γ": 85.2}, "minus_measured": {"volume": -0.05, "a": 0.016, "b": 0.016, "c": -0.055, "α": -0.12, "β": 0.29, "γ": -0.47}, "volume_above_measured_percent": -0.2, "vCPU_hours": 11, "longest_run": "Our DFT code, HSEsol relaxation (34 atoms, 8 k-points, 7 steps): 16 min on 32 vCPUs (AMD EPYC)"}, {"method": "PBE0", "program": "our DFT code", "values": {"volume": 28.15, "a": 8.23, "b": 9.189, "c": 13.364, "α": 72.06, "β": 88.87, "γ": 84.41}, "minus_measured": {"volume": 2.41, "a": 0.393, "b": 0.287, "c": 0.188, "α": -0.63, "β": 0.13, "γ": -1.26}, "volume_above_measured_percent": 9.4, "vCPU_hours": 3.4, "longest_run": "Our DFT code, PBE0 relaxation (34 atoms, 8 k-points, 9 steps): 2.6 min on 32 vCPUs (AMD EPYC)"}, {"method": "r²SCAN0", "program": "our DFT code", "values": {"volume": 27.03, "a": 8.059, "b": 9.054, "c": 13.29, "α": 72.08, "β": 88.88, "γ": 84.83}, "minus_measured": {"volume": 1.29, "a": 0.222, "b": 0.152, "c": 0.114, "α": -0.61, "β": 0.14, "γ": -0.84}, "volume_above_measured_percent": 5.0, "vCPU_hours": 3.5, "longest_run": "Our DFT code, r²SCAN0 relaxation (34 atoms, 8 k-points, 10 steps): 3.6 min on 32 vCPUs (AMD EPYC)"}, {"method": "r²SCANh", "program": "our DFT code", "values": {"volume": 26.88, "a": 8.007, "b": 9.04, "c": 13.316, "α": 72.17, "β": 88.99, "γ": 85.06}, "minus_measured": {"volume": 1.14, "a": 0.17, "b": 0.138, "c": 0.14, "α": -0.52, "β": 0.25, "γ": -0.61}, "volume_above_measured_percent": 4.5, "vCPU_hours": 2.8, "longest_run": "Our DFT code, r²SCANh relaxation (34 atoms, 8 k-points, 9 steps): 1.9 min on 32 vCPUs (AMD EPYC)"}]}, "without_a_value": [{"methods": ["r²SCAN in ABINIT"], "why": "It gave no result. Our own script stopped ABINIT's run of band energies, because its log had been silent for 30 minutes. But ABINIT logs only the first k-point of such a run, so it was probably still working. That is listed as an error, though the stop was ours."}, {"methods": ["SCAN in VASP", "r²SCAN-L in VASP"], "why": "It gave no result. The electrons did not reach self-consistency."}], "notes_on_the_results": {"notes_on_several_methods": [{"methods": ["BLYP", "revPBE", "RPBE", "revPBE+D3"], "note": "Its relaxation moved far from the starting structure, so its bonding may differ from the real crystal's."}]}}